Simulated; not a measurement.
{"formula": "MoSi2", "space_group": "I4/mmm", "property": "cell", "units": {"volume": "Å³ per atom", "a": "Å", "c": "Å"}, "notes": ["The measured volume is a single paper's, mostly at room temperature, and other papers' can differ from it by 1 or 2%.", "A calculated cell leaves out zero-point and thermal expansion, unless its method names them.", "The starting structure is a measured one from the Crystallography Open Database, with 3 atoms in the primitive cell.", "A method without structure_from relaxed the crystal itself. Its time sums all of its runs on this crystal, with any search of magnetic orders. A method with structure_from starts from that ground state, whose runs its time leaves out, and so does one with relaxed_again_from, which then relaxes the crystal by its own method. Runs on elements and free atoms, which many crystals share, are mostly left out too. Machines differ, so like runs' times can differ severalfold. K-points are counted before symmetry."], "measured": [{"quantity": "volume", "value": 13.42, "conditions": "at an unlisted temperature", "source": "Zeitschrift für Physikalische Chemie (Leipzig) 128, 39, 1927; COD 1010282", "remark": "Cells that old were often given in kX units, and so may be 0.2% too short."}, {"quantity": "a", "value": 3.2, "conditions": "at an unlisted temperature", "source": "Zeitschrift für Physikalische Chemie (Leipzig) 128, 39, 1927; COD 1010282"}, {"quantity": "c", "value": 7.861, "conditions": "at an unlisted temperature", "source": "Zeitschrift für Physikalische Chemie (Leipzig) 128, 39, 1927; COD 1010282"}], "calculated": {"learned potentials": [{"method": "MACE-MPA-0 (a learned potential that was trained on PBE), at its own relaxed structure and not DFT's", "program": "UPET 0.3.1; MACE 0.3.16; ASE 3.30", "calculation": "a look by learned potentials", "values": {"volume": 13.57}, "minus_measured": {"volume": 0.15}, "vCPU_hours": 0.29, "longest_run": "The learned potentials MACE-MPA-0, PET-MAD, PET-OMat and PET-OMATPES, relaxation in each (12 atoms): 44 s on 4 vCPUs (Intel Xeon)", "time_is_shared_with": ["PET-MAD", "PET-OMATPES", "PET-OMat"]}, {"method": "PET-MAD (a learned potential that was trained on r²SCAN), at its own relaxed structure and not DFT's", "program": "UPET 0.3.1; MACE 0.3.16; ASE 3.30", "calculation": "a look by learned potentials", "values": {"volume": 13.29}, "minus_measured": {"volume": -0.13}, "vCPU_hours": 0.29, "longest_run": "The learned potentials MACE-MPA-0, PET-MAD, PET-OMat and PET-OMATPES, relaxation in each (12 atoms): 44 s on 4 vCPUs (Intel Xeon)", "time_is_shared_with": ["PET-OMATPES", "PET-OMat", "MACE-MPA-0"]}, {"method": "PET-OMat (a learned potential that was trained on PBE), at its own relaxed structure and not DFT's", "program": "UPET 0.3.1; MACE 0.3.16; ASE 3.30", "calculation": "a look by learned potentials", "values": {"volume": 13.56}, "minus_measured": {"volume": 0.14}, "vCPU_hours": 0.29, "longest_run": "The learned potentials MACE-MPA-0, PET-MAD, PET-OMat and PET-OMATPES, relaxation in each (12 atoms): 44 s on 4 vCPUs (Intel Xeon)", "time_is_shared_with": ["PET-MAD", "PET-OMATPES", "MACE-MPA-0"]}, {"method": "PET-OMATPES (a learned potential that was trained on r²SCAN), at its own relaxed structure and not DFT's", "program": "UPET 0.3.1; MACE 0.3.16; ASE 3.30", "calculation": "a look by learned potentials", "values": {"volume": 13.38}, "minus_measured": {"volume": -0.04}, "vCPU_hours": 0.29, "longest_run": "The learned potentials MACE-MPA-0, PET-MAD, PET-OMat and PET-OMATPES, relaxation in each (12 atoms): 44 s on 4 vCPUs (Intel Xeon)", "time_is_shared_with": ["PET-MAD", "PET-OMat", "MACE-MPA-0"]}], "the local density approximation": [{"method": "LDA", "program": "our DFT code", "values": {"volume": 13.06, "a": 3.174, "c": 7.777}, "minus_measured": {"volume": -0.36, "a": -0.026, "c": -0.084}, "volume_above_measured_percent": -2.7, "vCPU_hours": 0.028, "longest_run": "Our DFT code, LDA relaxation (3 atoms, 5,400 k-points, 5 steps): 12 s on 4 vCPUs (AMD EPYC)"}], "GGAs": [{"method": "AM05", "program": "VASP 6.6.1", "values": {"volume": 13.18, "a": 3.182, "c": 7.811}, "minus_measured": {"volume": -0.24, "a": -0.018, "c": -0.05}, "volume_above_measured_percent": -1.8}, {"method": "BLYP", "program": "our DFT code", "values": {"volume": 14.25, "a": 3.277, "c": 7.961}, "minus_measured": {"volume": 0.83, "a": 0.077, "c": 0.1}, "volume_above_measured_percent": 6.2, "vCPU_hours": 0.03, "longest_run": "Our DFT code, BLYP relaxation (3 atoms, 4,800 k-points, 5 steps): 12 s on 4 vCPUs (AMD EPYC)"}, {"method": "PBE", "program": "VASP 6.6.1", "values": {"volume": 13.58, "a": 3.217, "c": 7.873}, "minus_measured": {"volume": 0.16, "a": 0.017, "c": 0.012}, "volume_above_measured_percent": 1.2}, {"method": "PBE", "program": "our DFT code", "values": {"volume": 13.58, "a": 3.217, "c": 7.873}, "minus_measured": {"volume": 0.16, "a": 0.017, "c": 0.012}, "volume_above_measured_percent": 1.2, "vCPU_hours": 0.042, "longest_run": "Our DFT code, PBE relaxation (3 atoms, 5,400 k-points, 5 steps): 23 s on 4 vCPUs (AMD EPYC)"}, {"method": "PBEsol", "program": "our DFT code", "values": {"volume": 13.27, "a": 3.19, "c": 7.82}, "minus_measured": {"volume": -0.15, "a": -0.01, "c": -0.041}, "volume_above_measured_percent": -1.1, "vCPU_hours": 0.028, "longest_run": "Our DFT code, PBEsol relaxation (3 atoms, 5,400 k-points, 5 steps): 12 s on 4 vCPUs (AMD EPYC)"}, {"method": "PBEsol", "program": "VASP 6.6.1", "values": {"volume": 13.28, "a": 3.192, "c": 7.823}, "minus_measured": {"volume": -0.14, "a": -0.008, "c": -0.038}, "volume_above_measured_percent": -1.0}, {"method": "revPBE", "program": "our DFT code", "values": {"volume": 13.71, "a": 3.227, "c": 7.896}, "minus_measured": {"volume": 0.29, "a": 0.027, "c": 0.035}, "volume_above_measured_percent": 2.2, "vCPU_hours": 0.029, "longest_run": "Our DFT code, revPBE relaxation (3 atoms, 5,400 k-points, 5 steps): 12 s on 4 vCPUs (AMD EPYC)"}, {"method": "RPBE", "program": "our DFT code", "values": {"volume": 13.75, "a": 3.231, "c": 7.904}, "minus_measured": {"volume": 0.33, "a": 0.031, "c": 0.043}, "volume_above_measured_percent": 2.5, "vCPU_hours": 0.032, "longest_run": "Our DFT code, RPBE relaxation (3 atoms, 5,400 k-points, 5 steps): 12 s on 4 vCPUs (AMD EPYC)"}, {"method": "PBEsol, at 300 K with vibrations, on the crystal relaxed again in that", "program": "Our DFT code; the learned potential PET-OMAD; the learned potential PET-MAD; the learned potential PET-OMat", "relaxed_again_from": "r²SCAN", "calculation": "quasi-harmonic phonons", "notes": ["Learned potentials only chose its wavevectors and screened its stability."], "values": {"volume": 13.38}, "details": {"volume": "and 13.27 without them"}, "minus_measured": {"volume": -0.04}, "vCPU_hours": 0.85, "longest_run": "Our DFT code, PBEsol single point (12 atoms, 220 k-points): 24 s on 4 vCPUs (Intel Xeon)"}], "GGAs with dispersion forces": [{"method": "BEEF-vdW", "program": "VASP 6.6.1", "values": {"volume": 13.52, "a": 3.211, "c": 7.868}, "minus_measured": {"volume": 0.1, "a": 0.011, "c": 0.007}, "volume_above_measured_percent": 0.8}, {"method": "optB86b-vdW", "program": "VASP 6.6.1", "values": {"volume": 13.53, "a": 3.213, "c": 7.864}, "minus_measured": {"volume": 0.11, "a": 0.013, "c": 0.003}, "volume_above_measured_percent": 0.8}, {"method": "optB88-vdW", "program": "VASP 6.6.1", "values": {"volume": 13.76, "a": 3.234, "c": 7.895}, "minus_measured": {"volume": 0.34, "a": 0.034, "c": 0.034}, "volume_above_measured_percent": 2.6}, {"method": "PBE+D3", "program": "our DFT code", "values": {"volume": 13.13, "a": 3.179, "c": 7.795}, "minus_measured": {"volume": -0.29, "a": -0.021, "c": -0.066}, "volume_above_measured_percent": -2.2, "vCPU_hours": 0.048, "longest_run": "Our DFT code, PBE+D3 relaxation (3 atoms, 5,400 k-points, 5 steps): 23 s on 4 vCPUs (AMD EPYC)"}, {"method": "rev-vdW-DF2", "program": "VASP 6.6.1", "values": {"volume": 13.54, "a": 3.214, "c": 7.865}, "minus_measured": {"volume": 0.12, "a": 0.014, "c": 0.004}, "volume_above_measured_percent": 0.9}, {"method": "revPBE+D3", "program": "our DFT code", "values": {"volume": 12.84, "a": 3.153, "c": 7.748}, "minus_measured": {"volume": -0.58, "a": -0.047, "c": -0.113}, "volume_above_measured_percent": -4.3, "vCPU_hours": 0.03, "longest_run": "Our DFT code, revPBE+D3 relaxation (3 atoms, 5,400 k-points, 5 steps): 12 s on 4 vCPUs (AMD EPYC)"}, {"method": "rVV10", "program": "VASP 6.6.1", "values": {"volume": 13.78, "a": 3.233, "c": 7.913}, "minus_measured": {"volume": 0.36, "a": 0.033, "c": 0.052}, "volume_above_measured_percent": 2.7}, {"method": "vdW-DF-cx", "program": "VASP 6.6.1", "values": {"volume": 13.41, "a": 3.203, "c": 7.847}, "minus_measured": {"volume": -0.01, "a": 0.003, "c": -0.014}, "volume_above_measured_percent": 0.0}, {"method": "vdW-DF2", "program": "VASP 6.6.1", "values": {"volume": 14.43, "a": 3.289, "c": 8.005}, "minus_measured": {"volume": 1.01, "a": 0.089, "c": 0.144}, "volume_above_measured_percent": 7.6}, {"method": "vdW-DF3-opt2", "program": "VASP 6.6.1", "values": {"volume": 13.51, "a": 3.211, "c": 7.86}, "minus_measured": {"volume": 0.09, "a": 0.011, "c": -0.001}, "volume_above_measured_percent": 0.7}], "meta-GGAs": [{"method": "LAK", "program": "VASP 6.6.1", "values": {"volume": 13.52, "a": 3.216, "c": 7.848}, "minus_measured": {"volume": 0.1, "a": 0.016, "c": -0.013}, "volume_above_measured_percent": 0.8}, {"method": "MS2", "program": "VASP 6.6.1", "values": {"volume": 13.33, "a": 3.194, "c": 7.84}, "minus_measured": {"volume": -0.09, "a": -0.006, "c": -0.021}, "volume_above_measured_percent": -0.6}, {"method": "OFR2", "program": "VASP 6.6.1", "values": {"volume": 13.31, "a": 3.198, "c": 7.81}, "minus_measured": {"volume": -0.11, "a": -0.002, "c": -0.051}, "volume_above_measured_percent": -0.8}, {"method": "revTPSS", "program": "VASP 6.6.1", "values": {"volume": 13.25, "a": 3.187, "c": 7.829}, "minus_measured": {"volume": -0.17, "a": -0.013, "c": -0.032}, "volume_above_measured_percent": -1.2}, {"method": "r²SCAN", "program": "our DFT code", "values": {"volume": 13.36, "a": 3.202, "c": 7.819}, "minus_measured": {"volume": -0.06, "a": 0.002, "c": -0.042}, "volume_above_measured_percent": -0.4, "vCPU_hours": 0.072, "longest_run": "Our DFT code, r²SCAN relaxation (3 atoms, 5,400 k-points, 5 steps): 11 s on 16 vCPUs (AMD EPYC)"}, {"method": "r²SCAN", "program": "VASP 6.6.1", "values": {"volume": 13.36, "a": 3.202, "c": 7.817}, "minus_measured": {"volume": -0.06, "a": 0.002, "c": -0.044}, "volume_above_measured_percent": -0.4}, {"method": "r²SCAN", "program": "ABINIT 10.8.3", "values": {"volume": 13.38, "a": 3.204, "c": 7.822}, "minus_measured": {"volume": -0.04, "a": 0.004, "c": -0.039}, "volume_above_measured_percent": -0.3}, {"method": "r²SCAN+D3", "program": "our DFT code", "values": {"volume": 13.16, "a": 3.184, "c": 7.786}, "minus_measured": {"volume": -0.26, "a": -0.016, "c": -0.075}, "volume_above_measured_percent": -1.9, "vCPU_hours": 0.07, "longest_run": "Our DFT code, r²SCAN+D3 relaxation (3 atoms, 5,400 k-points, 5 steps): 9 s on 16 vCPUs (AMD EPYC)"}, {"method": "r²SCAN+D4", "program": "our DFT code", "values": {"volume": 13.24, "a": 3.191, "c": 7.799}, "minus_measured": {"volume": -0.18, "a": -0.009, "c": -0.062}, "volume_above_measured_percent": -1.3, "vCPU_hours": 0.062, "longest_run": "Our DFT code, r²SCAN+D4 relaxation (3 atoms, 972 k-points, 6 steps): 8 s on 4 vCPUs (AMD EPYC)"}, {"method": "r²SCAN+rVV10", "program": "our DFT code", "values": {"volume": 13.3, "a": 3.196, "c": 7.81}, "minus_measured": {"volume": -0.12, "a": -0.004, "c": -0.051}, "volume_above_measured_percent": -0.9, "vCPU_hours": 0.12, "longest_run": "Our DFT code, r²SCAN+rVV10 relaxation (3 atoms, 5,400 k-points, 5 steps): 18 s on 16 vCPUs (AMD EPYC)"}, {"method": "r²SCAN-L", "program": "VASP 6.6.1", "values": {"volume": 13.45, "a": 3.211, "c": 7.829}, "minus_measured": {"volume": 0.03, "a": 0.011, "c": -0.032}, "volume_above_measured_percent": 0.3}, {"method": "SCAN", "program": "VASP 6.6.1", "values": {"volume": 13.3, "a": 3.191, "c": 7.833}, "minus_measured": {"volume": -0.12, "a": -0.009, "c": -0.028}, "volume_above_measured_percent": -0.9}, {"method": "r²SCAN, at 300 K with vibrations", "program": "Our DFT code; the learned potential PET-OMAD; the learned potential PET-MAD; the learned potential PET-OMat", "structure_from": "r²SCAN", "calculation": "quasi-harmonic phonons", "notes": ["Learned potentials only chose its wavevectors and screened its stability."], "values": {"volume": 13.47}, "details": {"volume": "and 13.36 without them"}, "minus_measured": {"volume": 0.05}, "vCPU_hours": 1.9, "longest_run": "Our DFT code, r²SCAN single point (12 atoms, 168 k-points): 23 s on 4 vCPUs (AMD EPYC)"}], "hybrid functionals": [{"method": "B3LYP", "program": "our DFT code", "values": {"volume": 13.75, "a": 3.238, "c": 7.87}, "minus_measured": {"volume": 0.33, "a": 0.038, "c": 0.009}, "volume_above_measured_percent": 2.5, "vCPU_hours": 54, "longest_run": "Our DFT code, B3LYP single point (3 atoms, 512 k-points, spin-polarised): 2.6 h on 16 vCPUs (Intel Xeon)"}, {"method": "HSE06", "program": "our DFT code", "values": {"volume": 13.23, "a": 3.191, "c": 7.8}, "minus_measured": {"volume": -0.19, "a": -0.009, "c": -0.061}, "volume_above_measured_percent": -1.4, "vCPU_hours": 6.3, "longest_run": "Our DFT code, HSE06 relaxation (3 atoms, 512 k-points, 5 steps): 18 min on 16 vCPUs (AMD EPYC)"}, {"method": "HSE06", "program": "VASP 6.6.1", "values": {"volume": 13.21, "a": 3.188, "c": 7.803}, "minus_measured": {"volume": -0.21, "a": -0.012, "c": -0.058}, "volume_above_measured_percent": -1.5}, {"method": "HSE06+D3", "program": "our DFT code", "values": {"volume": 12.72, "a": 3.146, "c": 7.712}, "minus_measured": {"volume": -0.7, "a": -0.054, "c": -0.149}, "volume_above_measured_percent": -5.2, "vCPU_hours": 0.64, "longest_run": "Our DFT code, HSE06+D3 relaxation (3 atoms, 576 k-points, 5 steps): 53 s on 16 vCPUs (AMD EPYC)"}, {"method": "HSEsol", "program": "our DFT code", "values": {"volume": 13.05, "a": 3.175, "c": 7.768}, "minus_measured": {"volume": -0.37, "a": -0.025, "c": -0.093}, "volume_above_measured_percent": -2.7, "vCPU_hours": 9.1, "longest_run": "Our DFT code, HSEsol relaxation (3 atoms, 512 k-points, 5 steps): 12 min on 16 vCPUs (Intel Xeon)"}, {"method": "PBE0", "program": "our DFT code", "values": {"volume": 13.22, "a": 3.189, "c": 7.797}, "minus_measured": {"volume": -0.2, "a": -0.011, "c": -0.064}, "volume_above_measured_percent": -1.5, "vCPU_hours": 85, "longest_run": "Our DFT code, PBE0 single point (3 atoms, 512 k-points, spin-polarised): 4.3 h on 16 vCPUs (Intel Xeon)"}, {"method": "r²SCAN0", "program": "our DFT code", "values": {"volume": 13.1, "a": 3.18, "c": 7.77}, "minus_measured": {"volume": -0.32, "a": -0.02, "c": -0.091}, "volume_above_measured_percent": -2.4, "vCPU_hours": 18, "longest_run": "Our DFT code, r²SCAN0 relaxation (3 atoms, 512 k-points, 5 steps): 25 min on 16 vCPUs (AMD EPYC)"}, {"method": "r²SCANh", "program": "our DFT code", "values": {"volume": 13.25, "a": 3.193, "c": 7.796}, "minus_measured": {"volume": -0.17, "a": -0.007, "c": -0.065}, "volume_above_measured_percent": -1.3, "vCPU_hours": 12, "longest_run": "Our DFT code, r²SCANh single point (3 atoms, 512 k-points, spin-polarised): 16 min on 16 vCPUs (Intel Xeon)"}]}, "without_a_value": [{"methods": ["PBE+U in our DFT code"], "why": "Our set-up doesn't run it: PBE+U's Hubbard U and elements' energies were fitted to oxides, and don't hold in an alloy."}, {"methods": ["AFQMC on the volume, on r²SCAN in our DFT code"], "why": "Our set-up doesn't run it: As it's set up here, AFQMC walks closed shells at one k-point, so it takes only an insulator without moments, and this crystal isn't one."}]}